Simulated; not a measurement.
{"formula": "Rh2S3", "space_group": "Pbcn", "property": "formation and cohesive energy", "units": {"formation energy": "eV per atom", "cohesive energy": "eV per atom"}, "notes": ["A measured enthalpy of formation is usually for about 298 K, and from the elements in their standard states. It includes zero-point motion and the heat that the compound and its elements take up from 0 K, which a calculated formation energy leaves out.", "The measured volume is a single paper's, mostly at room temperature, and other papers' can differ from it by 1 or 2%.", "The starting structure is a measured one from the Crystallography Open Database, with 20 atoms in the primitive cell.", "A method without structure_from relaxed the crystal itself. Its time sums all of its runs on this crystal, with any search of magnetic orders. A method with structure_from starts from that ground state, whose runs its time leaves out, and so does one with relaxed_again_from, which then relaxes the crystal by its own method. Runs on elements and free atoms, which many crystals share, are mostly left out too. Machines differ, so like runs' times can differ severalfold. K-points are counted before symmetry."], "measured": [{"quantity": "enthalpy of formation", "value": -0.54, "conditions": "at 298 K, taken here to be of the form with space group Pbcn", "source": "quoted by Stevanović et al., Physical Review B, 2012"}, {"quantity": "cohesive energy", "value": 4.57, "conditions": "as an enthalpy, which we made from the first enthalpy of formation above and the elements' measured enthalpies of atomisation at 298 K", "source": "for the elements, Li, A Compendium of Geochemistry, 2000, Table I-2, mostly from the NBS tables of 1982; Cox et al., CODATA Key Values for Thermodynamics, 1989", "remark": "Vibrations, and the free atoms' spin–orbit coupling, usually put such a value below the cohesive energy that is calculated without them, most of all with light or with heavy elements."}], "calculated": {"learned potentials": [{"method": "MACE-MPA-0 (a learned potential that was trained on PBE), at its own relaxed structure and not DFT's", "program": "UPET 0.3.1; MACE 0.3.16; ASE 3.30", "values": {"formation energy": -0.429}, "minus_measured": {"formation energy": 0.111}, "vCPU_hours": 0.38, "longest_run": "The learned potentials MACE-MPA-0, PET-MAD, PET-OMat and PET-OMATPES, relaxation in each (32 atoms): 1.9 min on 4 vCPUs (AMD EPYC)", "time_is_shared_with": ["PET-MAD", "PET-OMATPES", "PET-OMat"]}, {"method": "PET-MAD (a learned potential that was trained on r²SCAN), at its own relaxed structure and not DFT's", "program": "UPET 0.3.1; MACE 0.3.16; ASE 3.30", "values": {"formation energy": -0.616}, "minus_measured": {"formation energy": -0.076}, "vCPU_hours": 0.38, "longest_run": "The learned potentials MACE-MPA-0, PET-MAD, PET-OMat and PET-OMATPES, relaxation in each (32 atoms): 1.9 min on 4 vCPUs (AMD EPYC)", "time_is_shared_with": ["PET-OMATPES", "PET-OMat", "MACE-MPA-0"]}, {"method": "PET-OMat (a learned potential that was trained on PBE), at its own relaxed structure and not DFT's", "program": "UPET 0.3.1; MACE 0.3.16; ASE 3.30", "values": {"formation energy": -0.465}, "minus_measured": {"formation energy": 0.075}, "vCPU_hours": 0.38, "longest_run": "The learned potentials MACE-MPA-0, PET-MAD, PET-OMat and PET-OMATPES, relaxation in each (32 atoms): 1.9 min on 4 vCPUs (AMD EPYC)", "time_is_shared_with": ["PET-MAD", "PET-OMATPES", "MACE-MPA-0"]}, {"method": "PET-OMATPES (a learned potential that was trained on r²SCAN), at its own relaxed structure and not DFT's", "program": "UPET 0.3.1; MACE 0.3.16; ASE 3.30", "values": {"formation energy": -0.615}, "minus_measured": {"formation energy": -0.075}, "vCPU_hours": 0.38, "longest_run": "The learned potentials MACE-MPA-0, PET-MAD, PET-OMat and PET-OMATPES, relaxation in each (32 atoms): 1.9 min on 4 vCPUs (AMD EPYC)", "time_is_shared_with": ["PET-MAD", "PET-OMat", "MACE-MPA-0"]}], "the local density approximation": [{"method": "LDA", "program": "our DFT code", "notes": ["Its PAW files were made for PBE, and in tests two programs' LDA formation energies typically differed by 0.01 eV per atom, and by 0.02 in oxides."], "values": {"formation energy": -0.651}, "minus_measured": {"formation energy": -0.111}, "volume_above_measured_percent": -3.5, "vCPU_hours": 0.16, "longest_run": "Our DFT code, LDA relaxation (20 atoms, 72 k-points, 5 steps): 14 s on 16 vCPUs (AMD EPYC)"}], "GGAs": [{"method": "BLYP", "program": "our DFT code", "values": {"formation energy": -0.422}, "minus_measured": {"formation energy": 0.118}, "volume_above_measured_percent": 9.3, "vCPU_hours": 0.26, "longest_run": "Our DFT code, BLYP relaxation (20 atoms, 72 k-points, 7 steps): 33 s on 16 vCPUs (Intel Xeon)"}, {"method": "PBE", "program": "VASP 6.6.1", "values": {"formation energy": -0.485}, "minus_measured": {"formation energy": 0.055}, "volume_above_measured_percent": 2.5}, {"method": "PBE", "program": "our DFT code", "values": {"formation energy": -0.493}, "minus_measured": {"formation energy": 0.047}, "volume_above_measured_percent": 2.4, "vCPU_hours": 0.22, "longest_run": "Our DFT code, PBE relaxation (20 atoms, 72 k-points, 6 steps): 22 s on 16 vCPUs (AMD EPYC)"}, {"method": "PBEsol", "program": "our DFT code", "values": {"formation energy": -0.598}, "minus_measured": {"formation energy": -0.058}, "volume_above_measured_percent": -1.6, "vCPU_hours": 0.18, "longest_run": "Our DFT code, PBEsol relaxation (20 atoms, 72 k-points, 5 steps): 19 s on 16 vCPUs (Intel Xeon)"}, {"method": "PBEsol", "program": "VASP 6.6.1", "values": {"formation energy": -0.589}, "minus_measured": {"formation energy": -0.049}, "volume_above_measured_percent": -1.5}, {"method": "revPBE", "program": "our DFT code", "values": {"formation energy": -0.397}, "minus_measured": {"formation energy": 0.143}, "volume_above_measured_percent": 4.0, "vCPU_hours": 0.24, "longest_run": "Our DFT code, revPBE relaxation (20 atoms, 72 k-points, 6 steps): 23 s on 16 vCPUs (Intel Xeon)"}, {"method": "RPBE", "program": "our DFT code", "values": {"formation energy": -0.377}, "minus_measured": {"formation energy": 0.163}, "volume_above_measured_percent": 4.7, "vCPU_hours": 0.17, "longest_run": "Our DFT code, RPBE relaxation (20 atoms, 72 k-points, 6 steps): 14 s on 16 vCPUs (AMD EPYC)"}], "GGAs with dispersion forces": [{"method": "BEEF-vdW", "program": "VASP 6.6.1", "values": {"formation energy": -0.445}, "minus_measured": {"formation energy": 0.095}, "volume_above_measured_percent": 4.5}, {"method": "optB86b-vdW", "program": "VASP 6.6.1", "values": {"formation energy": -0.562}, "minus_measured": {"formation energy": -0.022}, "volume_above_measured_percent": 1.2}, {"method": "optB88-vdW", "program": "VASP 6.6.1", "values": {"formation energy": -0.558}, "minus_measured": {"formation energy": -0.018}, "volume_above_measured_percent": 3.5}, {"method": "PBE+D3", "program": "our DFT code", "values": {"formation energy": -0.578}, "minus_measured": {"formation energy": -0.038}, "volume_above_measured_percent": -0.6, "vCPU_hours": 0.19, "longest_run": "Our DFT code, PBE+D3 relaxation (20 atoms, 72 k-points, 5 steps): 21 s on 16 vCPUs (Intel Xeon)"}, {"method": "rev-vdW-DF2", "program": "VASP 6.6.1", "values": {"formation energy": -0.567}, "minus_measured": {"formation energy": -0.027}, "volume_above_measured_percent": 1.3}, {"method": "revPBE+D3", "program": "our DFT code", "values": {"formation energy": -0.606}, "minus_measured": {"formation energy": -0.066}, "volume_above_measured_percent": -2.1, "vCPU_hours": 0.18, "longest_run": "Our DFT code, revPBE+D3 single point (20 atoms, 36 k-points, spin-polarised): 17 s on 4 vCPUs (AMD EPYC)"}, {"method": "rVV10", "program": "VASP 6.6.1", "values": {"formation energy": -0.519}, "minus_measured": {"formation energy": 0.021}, "volume_above_measured_percent": 6.0}, {"method": "vdW-DF-cx", "program": "VASP 6.6.1", "values": {"formation energy": -0.577}, "minus_measured": {"formation energy": -0.037}, "volume_above_measured_percent": -0.4}, {"method": "vdW-DF2", "program": "VASP 6.6.1", "values": {"formation energy": -0.492}, "minus_measured": {"formation energy": 0.048}, "volume_above_measured_percent": 13.5}, {"method": "vdW-DF3-opt2", "program": "VASP 6.6.1", "values": {"formation energy": -0.58}, "minus_measured": {"formation energy": -0.04}, "volume_above_measured_percent": 1.0}, {"method": "BEEF-vdW, with its ensemble's spread", "program": "VASP 6.6.1", "relaxed_again_from": "r²SCAN", "uncertainty_of_the_calculation": {"formation energy": 0.11}, "values": {"formation energy": -0.445}, "minus_measured": {"formation energy": 0.095}}], "meta-GGAs": [{"method": "LAK", "program": "VASP 6.6.1", "values": {"formation energy": -0.628}, "minus_measured": {"formation energy": -0.088}, "volume_above_measured_percent": 7.0}, {"method": "MS2", "program": "VASP 6.6.1", "values": {"formation energy": -0.586}, "minus_measured": {"formation energy": -0.046}, "volume_above_measured_percent": 1.4}, {"method": "OFR2", "program": "VASP 6.6.1", "notes": ["In our tests this functional took one or more elements, which it isn't run on, to energies that seem too low by over 0.1 eV per atom. A compound could do the same."], "values": {"formation energy": -0.591}, "minus_measured": {"formation energy": -0.051}, "volume_above_measured_percent": 0.2}, {"method": "revTPSS", "program": "VASP 6.6.1", "notes": ["In our tests this functional took one or more elements, which it isn't run on, to energies that seem too low by over 0.1 eV per atom. A compound could do the same."], "values": {"formation energy": -0.444}, "minus_measured": {"formation energy": 0.096}, "volume_above_measured_percent": 0.6}, {"method": "r²SCAN", "program": "our DFT code", "values": {"formation energy": -0.626, "cohesive energy": 4.57}, "minus_measured": {"formation energy": -0.086, "cohesive energy": 0.0}, "volume_above_measured_percent": 1.4, "vCPU_hours": 0.4, "longest_run": "Our DFT code, r²SCAN single point (20 atoms, 36 k-points, spin-polarised): 43 s on 4 vCPUs (Intel Xeon)"}, {"method": "r²SCAN", "program": "VASP 6.6.1", "values": {"formation energy": -0.63, "cohesive energy": 4.56}, "minus_measured": {"formation energy": -0.09, "cohesive energy": -0.01}, "volume_above_measured_percent": 1.4}, {"method": "r²SCAN", "program": "ABINIT 10.8.3", "values": {"formation energy": -0.623}, "minus_measured": {"formation energy": -0.083}, "volume_above_measured_percent": 1.7}, {"method": "r²SCAN+D3", "program": "our DFT code", "values": {"formation energy": -0.654}, "minus_measured": {"formation energy": -0.114}, "volume_above_measured_percent": 0.0, "vCPU_hours": 0.33, "longest_run": "Our DFT code, r²SCAN+D3 relaxation (20 atoms, 72 k-points, 6 steps): 31 s on 16 vCPUs (Intel Xeon)"}, {"method": "r²SCAN+D4", "program": "our DFT code", "values": {"formation energy": -0.651}, "minus_measured": {"formation energy": -0.111}, "volume_above_measured_percent": 0.3, "vCPU_hours": 0.28, "longest_run": "Our DFT code, r²SCAN+D4 single point (20 atoms, 36 k-points, spin-polarised): 28 s on 4 vCPUs (AMD EPYC)"}, {"method": "r²SCAN+rVV10", "program": "our DFT code", "values": {"formation energy": -0.647, "cohesive energy": 4.82}, "minus_measured": {"formation energy": -0.107, "cohesive energy": 0.25}, "volume_above_measured_percent": 0.4, "vCPU_hours": 0.42, "longest_run": "Our DFT code, r²SCAN+rVV10 single point (20 atoms, 36 k-points, spin-polarised): 38 s on 4 vCPUs (AMD EPYC)"}, {"method": "r²SCAN-L", "program": "VASP 6.6.1", "notes": ["In our tests this functional took one or more elements, which it isn't run on, to energies that seem too low by over 0.1 eV per atom. A compound could do the same."], "values": {"formation energy": -0.588}, "minus_measured": {"formation energy": -0.048}, "volume_above_measured_percent": 3.0}, {"method": "SCAN", "program": "VASP 6.6.1", "values": {"formation energy": -0.648}, "minus_measured": {"formation energy": -0.108}, "volume_above_measured_percent": 0.8}], "hybrid functionals": [{"method": "B3LYP", "program": "our DFT code", "values": {"formation energy": -0.641}, "minus_measured": {"formation energy": -0.101}, "volume_above_measured_percent": 5.5, "vCPU_hours": 7.5, "longest_run": "Our DFT code, B3LYP relaxation (20 atoms, 36 k-points, 6 steps): 11 min on 16 vCPUs (AMD EPYC)"}, {"method": "HSE06", "program": "our DFT code", "values": {"formation energy": -0.724}, "minus_measured": {"formation energy": -0.184}, "volume_above_measured_percent": -0.5, "vCPU_hours": 5.9, "longest_run": "Our DFT code, HSE06 single point (20 atoms, 36 k-points, spin-polarised): 5.2 min on 16 vCPUs (Intel Xeon)"}, {"method": "HSE06", "program": "VASP 6.6.1", "values": {"formation energy": -0.705}, "minus_measured": {"formation energy": -0.165}, "volume_above_measured_percent": -0.6, "notes_on_the_results": {"notes": ["Its formation energy is from fcc Rh (space group Fm-3m, ferromagnetic in the lowest state that our search found in HSE06, unlike the real metal) and orthorhombic S₈ (space group Fddd)."]}}, {"method": "HSE06+D3", "program": "our DFT code", "values": {"formation energy": -0.787}, "minus_measured": {"formation energy": -0.247}, "volume_above_measured_percent": -3.7, "vCPU_hours": 5.7, "longest_run": "Our DFT code, HSE06+D3 single point (20 atoms, 36 k-points, spin-polarised): 5.5 min on 16 vCPUs (Intel Xeon)"}, {"method": "HSEsol", "program": "our DFT code", "values": {"formation energy": -0.797}, "minus_measured": {"formation energy": -0.257}, "volume_above_measured_percent": -2.9, "vCPU_hours": 6.2, "longest_run": "Our DFT code, HSEsol relaxation (20 atoms, 36 k-points, 5 steps): 6.7 min on 16 vCPUs (Intel Xeon)"}, {"method": "PBE0", "program": "our DFT code", "values": {"formation energy": -0.75}, "minus_measured": {"formation energy": -0.21}, "volume_above_measured_percent": -0.4, "vCPU_hours": 7.2, "longest_run": "Our DFT code, PBE0 relaxation (20 atoms, 36 k-points, 5 steps): 6.2 min on 16 vCPUs (Intel Xeon)"}, {"method": "r²SCAN0", "program": "our DFT code", "values": {"formation energy": -0.839}, "minus_measured": {"formation energy": -0.299}, "volume_above_measured_percent": -0.7, "vCPU_hours": 6.1, "longest_run": "Our DFT code, r²SCAN0 relaxation (20 atoms, 36 k-points, 5 steps): 5.3 min on 16 vCPUs (AMD EPYC)"}, {"method": "r²SCANh", "program": "our DFT code", "values": {"formation energy": -0.707}, "minus_measured": {"formation energy": -0.167}, "volume_above_measured_percent": 0.4, "vCPU_hours": 5.1, "longest_run": "Our DFT code, r²SCANh relaxation (20 atoms, 36 k-points, 5 steps): 4.3 min on 16 vCPUs (AMD EPYC)"}], "the RPA": [{"method": "RPA", "program": "VASP 6.6.1", "structure_from": "r²SCAN", "uncertainty_of_the_calculation": {"formation energy": 0.03, "cohesive energy": 0.11}, "notes": ["The RPA's orbitals, r²SCAN's and not PBEsol's, were chosen here partly because they matched measured energies and volumes slightly better, in tests that may have included this crystal."], "values": {"formation energy": -0.55, "cohesive energy": 4.45}, "minus_measured": {"formation energy": -0.01, "cohesive energy": -0.12}}]}, "without_a_value": [{"methods": ["AM05 in VASP"], "why": "It ran, and gave no value of this that we count. Its report says: Elemental S couldn't be calculated in AM05, so there is no formation energy."}, {"methods": ["AFQMC on cohesion, on r²SCAN in our DFT code"], "why": "Our set-up doesn't run it: Its cell has over 96 electrons to be walked, which is too many for the memory that a run is given here, in the larger basis that a cohesive energy needs."}, {"methods": ["diffusion Monte Carlo on cohesion, on r²SCAN in our DFT code, using Quantum ESPRESSO 7.5 only for DFT steps"], "why": "It gave no result. The calculation failed on Rh₂S₃ in Pbcn. It has almost no gap in LDA, whose orbitals this tool takes, and the tool is set up only for a clear one."}]}